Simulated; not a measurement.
{"formula": "USi3", "space_group": "Pm-3m", "property": "cell", "units": {"volume": "Å³ per atom", "a": "Å"}, "notes": ["The measured volume is a single paper's, mostly at room temperature, and other papers' can differ from it by 1 or 2%.", "A calculated cell leaves out zero-point and thermal expansion, unless its method names them.", "The starting structure is a measured one from the Crystallography Open Database, with 4 atoms in the primitive cell.", "Each ground state has the lowest of a few collinear magnetic orders, which needn't be the real crystal's.", "A method without structure_from relaxed the crystal itself. Its time sums all of its runs on this crystal, with any search of magnetic orders. A method with structure_from starts from that ground state, whose runs its time leaves out, and so does one with relaxed_again_from, which then relaxes the crystal by its own method. Runs on elements and free atoms, which many crystals share, are mostly left out too. Machines differ, so like runs' times can differ severalfold. K-points are counted before symmetry."], "measured": [{"quantity": "volume", "value": 16.44, "conditions": "at an unlisted temperature", "source": "Fiz.-Khim. Splavov Tugoplavkikh Soedin. Toriem Uranom, page 123, 1972; COD 1539619"}, {"quantity": "a", "value": 4.036, "conditions": "at an unlisted temperature", "source": "Fiz.-Khim. Splavov Tugoplavkikh Soedin. Toriem Uranom, page 123, 1972; COD 1539619"}], "calculated": {"learned potentials": [{"method": "MACE-MPA-0 (a learned potential that was trained on PBE), at its own relaxed structure and not DFT's", "program": "UPET 0.3.1; MACE 0.3.16; ASE 3.30", "calculation": "a look by learned potentials", "values": {"volume": 16.33}, "minus_measured": {"volume": -0.11}, "vCPU_hours": 0.2, "longest_run": "The learned potentials MACE-MPA-0, PET-OMat and PET-OMATPES, relaxation in each (6 atoms): 30 s on 4 vCPUs (AMD EPYC)", "time_is_shared_with": ["PET-OMATPES", "PET-OMat"]}, {"method": "PET-OMat (a learned potential that was trained on PBE), at its own relaxed structure and not DFT's", "program": "UPET 0.3.1; MACE 0.3.16; ASE 3.30", "calculation": "a look by learned potentials", "values": {"volume": 16.23}, "minus_measured": {"volume": -0.21}, "vCPU_hours": 0.2, "longest_run": "The learned potentials MACE-MPA-0, PET-OMat and PET-OMATPES, relaxation in each (6 atoms): 30 s on 4 vCPUs (AMD EPYC)", "time_is_shared_with": ["PET-OMATPES", "MACE-MPA-0"]}, {"method": "PET-OMATPES (a learned potential that was trained on r²SCAN), at its own relaxed structure and not DFT's", "program": "UPET 0.3.1; MACE 0.3.16; ASE 3.30", "calculation": "a look by learned potentials", "values": {"volume": 16.08}, "minus_measured": {"volume": -0.36}, "vCPU_hours": 0.2, "longest_run": "The learned potentials MACE-MPA-0, PET-OMat and PET-OMATPES, relaxation in each (6 atoms): 30 s on 4 vCPUs (AMD EPYC)", "time_is_shared_with": ["PET-OMat", "MACE-MPA-0"]}], "the local density approximation": [{"method": "LDA", "program": "our DFT code", "values": {"volume": 15.6, "a": 3.966}, "minus_measured": {"volume": -0.84, "a": -0.07}, "volume_above_measured_percent": -5.1, "magnetic_order": "none", "vCPU_hours": 0.074, "longest_run": "Our DFT code, LDA relaxation (4 atoms, 3,456 k-points, 4 steps): 15 s on 4 vCPUs (Intel Xeon)"}], "GGAs": [{"method": "AM05", "program": "VASP 6.6.1", "values": {"volume": 15.63, "a": 3.969}, "minus_measured": {"volume": -0.81, "a": -0.067}, "volume_above_measured_percent": -4.9, "magnetic_order": "none"}, {"method": "BLYP", "program": "our DFT code", "values": {"volume": 17.59, "a": 4.128}, "minus_measured": {"volume": 1.15, "a": 0.092}, "volume_above_measured_percent": 7.0, "magnetic_order": "none", "vCPU_hours": 0.079, "longest_run": "Our DFT code, BLYP relaxation (4 atoms, 3,456 k-points, 4 steps): 17 s on 4 vCPUs (Intel Xeon)"}, {"method": "PBE", "program": "VASP 6.6.1", "values": {"volume": 16.27, "a": 4.023}, "minus_measured": {"volume": -0.17, "a": -0.013}, "volume_above_measured_percent": -1.0, "magnetic_order": "none"}, {"method": "PBE", "program": "our DFT code", "values": {"volume": 16.3, "a": 4.025}, "minus_measured": {"volume": -0.14, "a": -0.011}, "volume_above_measured_percent": -0.8, "magnetic_order": "none", "vCPU_hours": 0.072, "longest_run": "Our DFT code, PBE relaxation (4 atoms, 3,456 k-points, 4 steps): 15 s on 4 vCPUs (Intel Xeon)"}, {"method": "PBEsol", "program": "our DFT code", "values": {"volume": 15.82, "a": 3.985}, "minus_measured": {"volume": -0.62, "a": -0.051}, "volume_above_measured_percent": -3.8, "magnetic_order": "none", "vCPU_hours": 0.078, "longest_run": "Our DFT code, PBEsol relaxation (4 atoms, 3,456 k-points, 4 steps): 15 s on 4 vCPUs (Intel Xeon)"}, {"method": "PBEsol", "program": "VASP 6.6.1", "values": {"volume": 15.8, "a": 3.984}, "minus_measured": {"volume": -0.64, "a": -0.052}, "volume_above_measured_percent": -3.8, "magnetic_order": "none"}, {"method": "revPBE", "program": "our DFT code", "values": {"volume": 16.47, "a": 4.039}, "minus_measured": {"volume": 0.03, "a": 0.003}, "volume_above_measured_percent": 0.2, "magnetic_order": "none", "vCPU_hours": 0.072, "longest_run": "Our DFT code, revPBE relaxation (4 atoms, 3,456 k-points, 4 steps): 14 s on 4 vCPUs (Intel Xeon)"}, {"method": "RPBE", "program": "our DFT code", "values": {"volume": 16.53, "a": 4.044}, "minus_measured": {"volume": 0.09, "a": 0.008}, "volume_above_measured_percent": 0.6, "magnetic_order": "none", "vCPU_hours": 0.078, "longest_run": "Our DFT code, RPBE relaxation (4 atoms, 3,456 k-points, 4 steps): 15 s on 4 vCPUs (Intel Xeon)"}], "GGAs with dispersion forces": [{"method": "BEEF-vdW", "program": "VASP 6.6.1", "values": {"volume": 16.28, "a": 4.023}, "minus_measured": {"volume": -0.16, "a": -0.013}, "volume_above_measured_percent": -1.0, "magnetic_order": "none"}, {"method": "optB86b-vdW", "program": "VASP 6.6.1", "values": {"volume": 16.27, "a": 4.023}, "minus_measured": {"volume": -0.17, "a": -0.013}, "volume_above_measured_percent": -1.0, "magnetic_order": "none"}, {"method": "optB88-vdW", "program": "VASP 6.6.1", "values": {"volume": 16.71, "a": 4.059}, "minus_measured": {"volume": 0.27, "a": 0.023}, "volume_above_measured_percent": 1.7, "magnetic_order": "none"}, {"method": "PBE+D3", "program": "our DFT code", "values": {"volume": 15.67, "a": 3.973}, "minus_measured": {"volume": -0.77, "a": -0.063}, "volume_above_measured_percent": -4.6, "magnetic_order": "none", "vCPU_hours": 0.092, "longest_run": "Our DFT code, PBE+D3 single point (8 atoms, 432 k-points, spin-polarised, light settings): 19 s on 4 vCPUs (Intel Xeon)"}, {"method": "rev-vdW-DF2", "program": "VASP 6.6.1", "values": {"volume": 16.29, "a": 4.024}, "minus_measured": {"volume": -0.15, "a": -0.012}, "volume_above_measured_percent": -0.9, "magnetic_order": "none"}, {"method": "revPBE+D3", "program": "our DFT code", "values": {"volume": 15.3, "a": 3.941}, "minus_measured": {"volume": -1.14, "a": -0.095}, "volume_above_measured_percent": -6.9, "magnetic_order": "none", "vCPU_hours": 0.073, "longest_run": "Our DFT code, revPBE+D3 single point (8 atoms, 432 k-points, spin-polarised, light settings): 14 s on 4 vCPUs (Intel Xeon)"}, {"method": "rVV10", "program": "VASP 6.6.1", "values": {"volume": 16.72, "a": 4.059}, "minus_measured": {"volume": 0.28, "a": 0.023}, "volume_above_measured_percent": 1.7, "magnetic_order": "none"}, {"method": "vdW-DF-cx", "program": "VASP 6.6.1", "values": {"volume": 16.06, "a": 4.005}, "minus_measured": {"volume": -0.38, "a": -0.031}, "volume_above_measured_percent": -2.3, "magnetic_order": "none"}, {"method": "vdW-DF2", "program": "VASP 6.6.1", "values": {"volume": 18.04, "a": 4.163}, "minus_measured": {"volume": 1.6, "a": 0.127}, "volume_above_measured_percent": 9.8, "magnetic_order": "none"}, {"method": "vdW-DF3-opt2", "program": "VASP 6.6.1", "values": {"volume": 16.24, "a": 4.02}, "minus_measured": {"volume": -0.2, "a": -0.016}, "volume_above_measured_percent": -1.2, "magnetic_order": "none"}], "meta-GGAs": [{"method": "LAK", "program": "VASP 6.6.1", "values": {"volume": 16.58, "a": 4.048}, "minus_measured": {"volume": 0.14, "a": 0.012}, "volume_above_measured_percent": 0.9, "magnetic_order": "antiferromagnetic"}, {"method": "OFR2", "program": "VASP 6.6.1", "values": {"volume": 15.94, "a": 3.995}, "minus_measured": {"volume": -0.5, "a": -0.041}, "volume_above_measured_percent": -3.0, "magnetic_order": "none"}, {"method": "revTPSS", "program": "VASP 6.6.1", "values": {"volume": 15.71, "a": 3.976}, "minus_measured": {"volume": -0.73, "a": -0.06}, "volume_above_measured_percent": -4.4, "magnetic_order": "none"}, {"method": "r²SCAN", "program": "our DFT code", "values": {"volume": 16.31, "a": 4.026}, "minus_measured": {"volume": -0.13, "a": -0.01}, "volume_above_measured_percent": -0.8, "magnetic_order": "antiferromagnetic", "vCPU_hours": 0.56, "longest_run": "Our DFT code, r²SCAN single point (8 atoms, 648 k-points, spin-polarised): 39 s on 4 vCPUs (AMD EPYC)"}, {"method": "r²SCAN+D3", "program": "our DFT code", "values": {"volume": 16.0, "a": 4}, "minus_measured": {"volume": -0.44, "a": -0.036}, "volume_above_measured_percent": -2.7, "magnetic_order": "antiferromagnetic", "vCPU_hours": 0.82, "longest_run": "Our DFT code, r²SCAN+D3 relaxation (8 atoms, 1,728 k-points, spin-polarised, 4 steps): 44 s on 16 vCPUs (AMD EPYC)"}, {"method": "r²SCAN+D4", "program": "our DFT code", "values": {"volume": 16.1, "a": 4.008}, "minus_measured": {"volume": -0.34, "a": -0.028}, "volume_above_measured_percent": -2.1, "magnetic_order": "antiferromagnetic", "vCPU_hours": 0.74, "longest_run": "Our DFT code, r²SCAN+D4 single point (8 atoms, 432 k-points, spin-polarised, light settings): 43 s on 4 vCPUs (Intel Xeon)"}, {"method": "r²SCAN+rVV10", "program": "our DFT code", "values": {"volume": 16.18, "a": 4.015}, "minus_measured": {"volume": -0.26, "a": -0.021}, "volume_above_measured_percent": -1.6, "magnetic_order": "antiferromagnetic", "vCPU_hours": 0.96, "longest_run": "Our DFT code, r²SCAN+rVV10 single point (8 atoms, 432 k-points, spin-polarised, light settings): 60 s on 4 vCPUs (Intel Xeon)"}, {"method": "r²SCAN-L", "program": "VASP 6.6.1", "values": {"volume": 16.34, "a": 4.028}, "minus_measured": {"volume": -0.1, "a": -0.008}, "volume_above_measured_percent": -0.6, "magnetic_order": "none"}], "hybrid functionals": [{"method": "B3LYP", "program": "our DFT code", "values": {"volume": 17.44, "a": 4.116}, "minus_measured": {"volume": 1.0, "a": 0.08}, "volume_above_measured_percent": 6.1, "magnetic_order": "antiferromagnetic", "vCPU_hours": 10, "longest_run": "Our DFT code, B3LYP relaxation (8 atoms, 216 k-points, spin-polarised, 7 steps): 20 min on 16 vCPUs (Intel Xeon)"}, {"method": "HSE06", "program": "our DFT code", "values": {"volume": 16.23, "a": 4.019}, "minus_measured": {"volume": -0.21, "a": -0.017}, "volume_above_measured_percent": -1.2, "magnetic_order": "antiferromagnetic", "vCPU_hours": 4.7, "longest_run": "Our DFT code, HSE06 relaxation (8 atoms, 216 k-points, spin-polarised, 4 steps): 8.6 min on 16 vCPUs (AMD EPYC)"}, {"method": "HSE06+D3", "program": "our DFT code", "values": {"volume": 15.37, "a": 3.946}, "minus_measured": {"volume": -1.07, "a": -0.09}, "volume_above_measured_percent": -6.5, "magnetic_order": "antiferromagnetic", "vCPU_hours": 4.5, "longest_run": "Our DFT code, HSE06+D3 relaxation (8 atoms, 216 k-points, spin-polarised, 5 steps): 6.9 min on 16 vCPUs (Intel Xeon)"}, {"method": "HSEsol", "program": "our DFT code", "values": {"volume": 15.88, "a": 3.99}, "minus_measured": {"volume": -0.56, "a": -0.046}, "volume_above_measured_percent": -3.4, "magnetic_order": "antiferromagnetic", "vCPU_hours": 4.2, "longest_run": "Our DFT code, HSEsol relaxation (8 atoms, 216 k-points, spin-polarised, 5 steps): 7.6 min on 16 vCPUs (AMD EPYC)"}, {"method": "PBE0", "program": "our DFT code", "values": {"volume": 16.2, "a": 4.016}, "minus_measured": {"volume": -0.24, "a": -0.02}, "volume_above_measured_percent": -1.5, "magnetic_order": "antiferromagnetic", "vCPU_hours": 7.6, "longest_run": "Our DFT code, PBE0 relaxation (8 atoms, 216 k-points, spin-polarised, 4 steps): 11 min on 16 vCPUs (AMD EPYC)"}, {"method": "r²SCAN0", "program": "our DFT code", "values": {"volume": 16.56, "a": 4.046}, "minus_measured": {"volume": 0.12, "a": 0.01}, "volume_above_measured_percent": 0.8, "magnetic_order": "antiferromagnetic", "vCPU_hours": 7.3, "longest_run": "Our DFT code, r²SCAN0 relaxation (8 atoms, 216 k-points, spin-polarised, 5 steps): 15 min on 16 vCPUs (Intel Xeon)"}, {"method": "r²SCANh", "program": "our DFT code", "values": {"volume": 16.3, "a": 4.025}, "minus_measured": {"volume": -0.14, "a": -0.011}, "volume_above_measured_percent": -0.8, "magnetic_order": "antiferromagnetic", "vCPU_hours": 3.8, "longest_run": "Our DFT code, r²SCANh relaxation (8 atoms, 216 k-points, spin-polarised, 4 steps): 6.2 min on 16 vCPUs (AMD EPYC)"}]}, "without_a_value": [{"methods": ["r²SCAN in ABINIT"], "why": "Our set-up doesn't run it."}]}